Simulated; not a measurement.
{"formula": "Er", "space_group": "P6_3/mmc", "property": "sound and Debye temperature", "units": {"longitudinal speed of sound": "km/s", "transverse speed of sound": "km/s", "Debye temperature": "K"}, "notes": ["The starting structure is a measured one from the Crystallography Open Database, with 2 atoms in the primitive cell.", "Our PAW files hold the 4f electrons of Er in the core, as those of a trivalent ion, so its 4f moments and levels are left out unless a method treats that shell by name.", "Each ground state has the lowest of a few collinear magnetic orders, which needn't be the real crystal's.", "A method without structure_from relaxed the crystal itself. Its time sums all of its runs on this crystal, with any search of magnetic orders. A method with structure_from starts from that ground state, whose runs its time leaves out, and so does one with relaxed_again_from, which then relaxes the crystal by its own method. Runs on elements and free atoms, which many crystals share, are mostly left out too. Machines differ, so like runs' times can differ severalfold. K-points are counted before symmetry."], "notes_on_several_methods": [{"methods": "all", "note": "A hybrid's shear constants of a metal may be far from converged on this k-mesh, and any instability may be the mesh's. In one test in PBE0, C₁₁ − C₁₂ ran from −29 to +86 GPa over five meshes."}], "caution": "Some of these results are doubtful; see the notes after them.", "measured": [{"quantity": "longitudinal speed of sound", "value": 3.13, "source": "quoted by Marsh, LASL Shock Hugoniot Data, 1980"}, {"quantity": "transverse speed of sound", "value": 1.84, "source": "quoted by Marsh, LASL Shock Hugoniot Data, 1980"}, {"quantity": "Debye temperature", "value": 188, "conditions": "in the low-temperature limit", "source": "quoted by KnowledgeDoor's Elements Handbook"}], "calculated": {"hybrid functionals": [{"method": "B3LYP, from the polycrystal's moduli", "program": "dft", "structure_from": "B3LYP", "calculation": "small strains in a hybrid", "magnetic_order_of_its_ground_state": "ferrimagnetic", "qualified_as": {"Debye temperature": "perhaps far from converged in the k-mesh"}, "notes": ["With unscreened exchange a metal's shear constants may be further off.", "Those differ slightly, which adds to the error of any difference between the runs, and can by itself fail a check."], "values": {"Debye temperature": 186}, "vCPU_hours": 104, "longest_run": "B3LYP single point for the elastic constants, unfinished (4 atoms, 432 k-points, spin-polarised): 5.0 h on 16 vCPUs (AMD EPYC)", "notes_on_the_results": {"notes": ["The DFT code strained the relaxed crystal in B3LYP. Its largest moment is 0.21 μB. Its stresses are corrected for a coarse k-mesh by runs of r²SCAN."]}}, {"method": "r²SCAN0, from the polycrystal's moduli", "program": "dft", "structure_from": "r²SCAN0", "calculation": "small strains in a hybrid", "magnetic_order_of_its_ground_state": "ferromagnetic, undecided", "qualified_as": {"Debye temperature": "perhaps far from converged in the k-mesh"}, "notes": ["With unscreened exchange a metal's shear constants may be further off.", "Those differ slightly, which adds to the error of any difference between the runs, and can by itself fail a check."], "values": {"Debye temperature": 219}, "vCPU_hours": 93, "longest_run": "r²SCAN0 single point for the elastic constants, unfinished (2 atoms, 1,176 k-points, spin-polarised): 5.0 h on 16 vCPUs (Intel Xeon)", "notes_on_the_results": {"notes": ["The DFT code strained the relaxed crystal in r²SCAN0. Its largest moment is 0.42 μB. Its stresses are corrected for a coarse k-mesh by runs of r²SCAN."]}}, {"method": "r²SCANh, from the polycrystal's moduli", "program": "dft", "structure_from": "r²SCANh", "calculation": "small strains in a hybrid", "magnetic_order_of_its_ground_state": "ferromagnetic, undecided", "qualified_as": {"Debye temperature": "perhaps far from converged in the k-mesh"}, "notes": ["With unscreened exchange a metal's shear constants may be further off.", "Those differ slightly, which adds to the error of any difference between the runs, and can by itself fail a check."], "values": {"Debye temperature": 208}, "vCPU_hours": 89, "longest_run": "r²SCANh single point for the elastic constants, unfinished (2 atoms, 1,176 k-points, spin-polarised): 5.0 h on 16 vCPUs (AMD EPYC)", "notes_on_the_results": {"notes": ["The DFT code strained the relaxed crystal in r²SCANh. Its largest moment is 0.40 μB. Its stresses are corrected for a coarse k-mesh by runs of r²SCAN."]}}]}, "without_a_value": [{"methods": ["small strains in HSE06, on HSE06+D3"], "why": "It ran, and gave no value of this that we count. Its report says: There are no reliable elastic constants in HSE06+D3. The change in r²SCAN's energies between the two k-meshes doesn't fit a stress that is linear in the strain, so it can't correct for the coarse k-mesh."}, {"methods": ["small strains in a hybrid, on HSEsol"], "why": "It ran, and gave no value of this that we count. Its report says: There are no reliable elastic constants in HSEsol. The change in r²SCAN's energies between the two k-meshes doesn't fit a stress that is linear in the strain, so it can't correct for the coarse k-mesh."}, {"methods": ["small strains in a hybrid, on PBE0"], "why": "Our set-up doesn't run it: It has no ground state to start from. The electrons lost their state as the crystal relaxed in PBE0."}], "notes_on_the_results": {"notes_on_several_methods": [{"methods": "all", "note": "r²SCAN has next to no gap there, so that correction is rough."}]}}